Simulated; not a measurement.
{"formula": "Li2GeO3", "space_group": "Cmc2_1", "property": "cell", "units": {"volume": "Å³ per atom", "a": "Å", "b": "Å", "c": "Å"}, "notes": ["The measured volume is a single paper's, mostly at room temperature, and other papers' can differ from it by 1 or 2%.", "A calculated cell leaves out zero-point and thermal expansion, unless its method names them.", "The starting structure is a measured one from the Crystallography Open Database, with 12 atoms in the primitive cell.", "A method without structure_from relaxed the crystal itself. Its time sums all of its runs on this crystal, with any search of magnetic orders. A method with structure_from starts from that ground state, whose runs its time leaves out, and so does one with relaxed_again_from, which then relaxes the crystal by its own method. Runs on elements and free atoms, which many crystals share, are mostly left out too. Machines differ, so like runs' times can differ severalfold. K-points are counted before symmetry."], "measured": [{"quantity": "volume", "value": 10.65, "conditions": "at an unlisted temperature", "source": "Zeitschrift für Kristallographie 154, 77, 1981; COD 8103600"}, {"quantity": "a", "value": 9.634, "conditions": "at an unlisted temperature", "source": "Zeitschrift für Kristallographie 154, 77, 1981; COD 8103600"}, {"quantity": "b", "value": 5.481, "conditions": "at an unlisted temperature", "source": "Zeitschrift für Kristallographie 154, 77, 1981; COD 8103600"}, {"quantity": "c", "value": 4.843, "conditions": "at an unlisted temperature", "source": "Zeitschrift für Kristallographie 154, 77, 1981; COD 8103600"}], "calculated": {"the local density approximation": [{"method": "LDA", "program": "our DFT code", "values": {"volume": 10.09, "a": 9.446, "b": 5.361, "c": 4.783}, "minus_measured": {"volume": -0.56, "a": -0.188, "b": -0.12, "c": -0.06}, "volume_above_measured_percent": -5.3, "vCPU_hours": 0.11, "longest_run": "Our DFT code, LDA relaxation (12 atoms, 96 k-points, 6 steps): 29 s on 4 vCPUs (Intel Xeon)"}], "GGAs": [{"method": "AM05", "program": "VASP 6.6.1", "values": {"volume": 10.79, "a": 9.658, "b": 5.498, "c": 4.874}, "minus_measured": {"volume": 0.14, "a": 0.024, "b": 0.017, "c": 0.031}, "volume_above_measured_percent": 1.2}, {"method": "BLYP", "program": "our DFT code", "values": {"volume": 11.24, "a": 9.728, "b": 5.561, "c": 4.987}, "minus_measured": {"volume": 0.59, "a": 0.094, "b": 0.08, "c": 0.144}, "volume_above_measured_percent": 5.5, "vCPU_hours": 0.2, "longest_run": "Our DFT code, BLYP relaxation (12 atoms, 96 k-points, 9 steps): 90 s on 4 vCPUs (Intel Xeon)"}, {"method": "PBE", "program": "our DFT code", "values": {"volume": 11.01, "a": 9.692, "b": 5.528, "c": 4.931}, "minus_measured": {"volume": 0.36, "a": 0.058, "b": 0.047, "c": 0.088}, "volume_above_measured_percent": 3.3, "vCPU_hours": 0.064, "longest_run": "Our DFT code, PBE relaxation (12 atoms, 96 k-points, 8 steps): 28 s on 4 vCPUs (Intel Xeon)"}, {"method": "PBEsol", "program": "our DFT code", "values": {"volume": 10.62, "a": 9.609, "b": 5.463, "c": 4.854}, "minus_measured": {"volume": -0.03, "a": -0.025, "b": -0.018, "c": 0.011}, "volume_above_measured_percent": -0.3, "vCPU_hours": 0.16, "longest_run": "Our DFT code, PBEsol relaxation (12 atoms, 96 k-points, 8 steps): 65 s on 4 vCPUs (Intel Xeon)"}, {"method": "revPBE", "program": "our DFT code", "values": {"volume": 11.42, "a": 9.805, "b": 5.603, "c": 4.987}, "minus_measured": {"volume": 0.77, "a": 0.171, "b": 0.122, "c": 0.144}, "volume_above_measured_percent": 7.2, "vCPU_hours": 0.13, "longest_run": "Our DFT code, revPBE relaxation (12 atoms, 96 k-points, 7 steps): 40 s on 4 vCPUs (Intel Xeon)"}, {"method": "RPBE", "program": "our DFT code", "values": {"volume": 11.51, "a": 9.823, "b": 5.618, "c": 5.004}, "minus_measured": {"volume": 0.86, "a": 0.189, "b": 0.137, "c": 0.161}, "volume_above_measured_percent": 8.0, "vCPU_hours": 0.12, "longest_run": "Our DFT code, RPBE relaxation (12 atoms, 96 k-points, 9 steps): 51 s on 4 vCPUs (Intel Xeon)"}], "GGAs with dispersion forces": [{"method": "BEEF-vdW", "program": "VASP 6.6.1", "values": {"volume": 11.08, "a": 9.692, "b": 5.535, "c": 4.956}, "minus_measured": {"volume": 0.43, "a": 0.058, "b": 0.054, "c": 0.113}, "volume_above_measured_percent": 4.0}, {"method": "optB86b-vdW", "program": "VASP 6.6.1", "values": {"volume": 10.73, "a": 9.628, "b": 5.475, "c": 4.884}, "minus_measured": {"volume": 0.08, "a": -0.006, "b": -0.006, "c": 0.041}, "volume_above_measured_percent": 0.7}, {"method": "optB88-vdW", "program": "VASP 6.6.1", "values": {"volume": 10.76, "a": 9.621, "b": 5.474, "c": 4.902}, "minus_measured": {"volume": 0.11, "a": -0.013, "b": -0.007, "c": 0.059}, "volume_above_measured_percent": 1.0}, {"method": "PBE+D3", "program": "our DFT code", "values": {"volume": 10.58, "a": 9.569, "b": 5.445, "c": 4.872}, "minus_measured": {"volume": -0.07, "a": -0.065, "b": -0.036, "c": 0.029}, "volume_above_measured_percent": -0.7, "vCPU_hours": 0.056, "longest_run": "Our DFT code, PBE+D3 single point (12 atoms, 96 k-points, spin-polarised): 15 s on 4 vCPUs (Intel Xeon)"}, {"method": "rev-vdW-DF2", "program": "VASP 6.6.1", "values": {"volume": 10.76, "a": 9.632, "b": 5.478, "c": 4.894}, "minus_measured": {"volume": 0.11, "a": -0.002, "b": -0.003, "c": 0.051}, "volume_above_measured_percent": 1.0}, {"method": "revPBE+D3", "program": "our DFT code", "values": {"volume": 10.54, "a": 9.556, "b": 5.435, "c": 4.868}, "minus_measured": {"volume": -0.11, "a": -0.078, "b": -0.046, "c": 0.025}, "volume_above_measured_percent": -1.1, "vCPU_hours": 0.12, "longest_run": "Our DFT code, revPBE+D3 relaxation (12 atoms, 96 k-points, 6 steps): 54 s on 4 vCPUs (Intel Xeon)"}, {"method": "rVV10", "program": "VASP 6.6.1", "values": {"volume": 10.87, "a": 9.64, "b": 5.488, "c": 4.933}, "minus_measured": {"volume": 0.22, "a": 0.006, "b": 0.007, "c": 0.09}, "volume_above_measured_percent": 2.1}, {"method": "vdW-DF-cx", "program": "VASP 6.6.1", "values": {"volume": 10.79, "a": 9.667, "b": 5.494, "c": 4.874}, "minus_measured": {"volume": 0.14, "a": 0.033, "b": 0.013, "c": 0.031}, "volume_above_measured_percent": 1.2}, {"method": "vdW-DF2", "program": "VASP 6.6.1", "values": {"volume": 11.27, "a": 9.718, "b": 5.55, "c": 5.017}, "minus_measured": {"volume": 0.62, "a": 0.084, "b": 0.069, "c": 0.174}, "volume_above_measured_percent": 5.8}, {"method": "vdW-DF3-opt2", "program": "VASP 6.6.1", "values": {"volume": 10.67, "a": 9.605, "b": 5.461, "c": 4.882}, "minus_measured": {"volume": 0.02, "a": -0.029, "b": -0.02, "c": 0.039}, "volume_above_measured_percent": 0.1}], "meta-GGAs": [{"method": "LAK", "program": "VASP 6.6.1", "values": {"volume": 10.75, "a": 9.603, "b": 5.478, "c": 4.903}, "minus_measured": {"volume": 0.1, "a": -0.031, "b": -0.003, "c": 0.06}, "volume_above_measured_percent": 0.9}, {"method": "MS2", "program": "VASP 6.6.1", "values": {"volume": 10.55, "a": 9.593, "b": 5.446, "c": 4.847}, "minus_measured": {"volume": -0.1, "a": -0.041, "b": -0.035, "c": 0.004}, "volume_above_measured_percent": -1.0}, {"method": "r²SCAN", "program": "our DFT code", "values": {"volume": 10.56, "a": 9.583, "b": 5.449, "c": 4.852}, "minus_measured": {"volume": -0.09, "a": -0.051, "b": -0.032, "c": 0.009}, "volume_above_measured_percent": -0.9, "vCPU_hours": 0.15, "longest_run": "Our DFT code, r²SCAN relaxation (12 atoms, 96 k-points, 5 steps): 36 s on 4 vCPUs (Intel Xeon)"}, {"method": "r²SCAN", "program": "VASP 6.6.1", "values": {"volume": 10.62, "a": 9.602, "b": 5.461, "c": 4.862}, "minus_measured": {"volume": -0.03, "a": -0.032, "b": -0.02, "c": 0.019}, "volume_above_measured_percent": -0.3}, {"method": "r²SCAN+D3", "program": "our DFT code", "values": {"volume": 10.37, "a": 9.529, "b": 5.413, "c": 4.824}, "minus_measured": {"volume": -0.28, "a": -0.105, "b": -0.068, "c": -0.019}, "volume_above_measured_percent": -2.7, "vCPU_hours": 0.2, "longest_run": "Our DFT code, r²SCAN+D3 single point (12 atoms, 96 k-points, spin-polarised): 65 s on 4 vCPUs (Intel Xeon)"}, {"method": "r²SCAN+D4", "program": "our DFT code", "values": {"volume": 10.44, "a": 9.551, "b": 5.427, "c": 4.836}, "minus_measured": {"volume": -0.21, "a": -0.083, "b": -0.054, "c": -0.007}, "volume_above_measured_percent": -2.0, "vCPU_hours": 0.23, "longest_run": "Our DFT code, r²SCAN+D4 single point (12 atoms, 96 k-points, spin-polarised): 63 s on 4 vCPUs (Intel Xeon)"}, {"method": "r²SCAN+rVV10", "program": "our DFT code", "values": {"volume": 10.43, "a": 9.548, "b": 5.423, "c": 4.832}, "minus_measured": {"volume": -0.22, "a": -0.086, "b": -0.058, "c": -0.011}, "volume_above_measured_percent": -2.2, "vCPU_hours": 0.15, "longest_run": "Our DFT code, r²SCAN+rVV10 single point with band energies (12 atoms, 96 k-points, bands at 101 k-points): 40 s on 4 vCPUs (Intel Xeon Platinum 8175M)"}, {"method": "SCAN", "program": "VASP 6.6.1", "values": {"volume": 10.54, "a": 9.579, "b": 5.446, "c": 4.85}, "minus_measured": {"volume": -0.11, "a": -0.055, "b": -0.035, "c": 0.007}, "volume_above_measured_percent": -1.1}], "hybrid functionals": [{"method": "B3LYP", "program": "our DFT code", "values": {"volume": 10.82, "a": 9.629, "b": 5.491, "c": 4.912}, "minus_measured": {"volume": 0.17, "a": -0.005, "b": 0.01, "c": 0.069}, "volume_above_measured_percent": 1.6, "vCPU_hours": 0.52, "longest_run": "Our DFT code, B3LYP relaxation (12 atoms, 36 k-points, 6 steps): 59 s on 16 vCPUs (Intel Xeon)"}, {"method": "HSE06", "program": "our DFT code", "values": {"volume": 10.63, "a": 9.601, "b": 5.463, "c": 4.862}, "minus_measured": {"volume": -0.02, "a": -0.033, "b": -0.018, "c": 0.019}, "volume_above_measured_percent": -0.3, "vCPU_hours": 0.51, "longest_run": "Our DFT code, r²SCAN single point with band energies (12 atoms, 96 k-points, bands at 101 k-points): 51 s on 4 vCPUs (Intel Xeon)"}, {"method": "HSE06+D3", "program": "our DFT code", "values": {"volume": 10.17, "a": 9.475, "b": 5.378, "c": 4.79}, "minus_measured": {"volume": -0.48, "a": -0.159, "b": -0.103, "c": -0.053}, "volume_above_measured_percent": -4.5, "vCPU_hours": 1.2, "longest_run": "Our DFT code, HSE06+D3 relaxation (12 atoms, 36 k-points, 4 steps): 2.0 min on 16 vCPUs (Intel Xeon)"}, {"method": "HSEsol", "program": "our DFT code", "values": {"volume": 10.35, "a": 9.54, "b": 5.417, "c": 4.806}, "minus_measured": {"volume": -0.3, "a": -0.094, "b": -0.064, "c": -0.037}, "volume_above_measured_percent": -2.9, "vCPU_hours": 0.68, "longest_run": "Our DFT code, HSEsol relaxation (12 atoms, 36 k-points, 4 steps): 84 s on 16 vCPUs (Intel Xeon)"}, {"method": "PBE0", "program": "our DFT code", "values": {"volume": 10.62, "a": 9.601, "b": 5.461, "c": 4.859}, "minus_measured": {"volume": -0.03, "a": -0.033, "b": -0.02, "c": 0.016}, "volume_above_measured_percent": -0.4, "vCPU_hours": 0.52, "longest_run": "Our DFT code, PBE0 relaxation (12 atoms, 36 k-points, 5 steps): 47 s on 16 vCPUs (Intel Xeon)"}, {"method": "r²SCAN0", "program": "our DFT code", "values": {"volume": 10.35, "a": 9.534, "b": 5.414, "c": 4.813}, "minus_measured": {"volume": -0.3, "a": -0.1, "b": -0.067, "c": -0.03}, "volume_above_measured_percent": -2.9, "vCPU_hours": 0.74, "longest_run": "Our DFT code, r²SCAN0 single point with band energies (12 atoms, 48 k-points, bands at 3 k-points): 64 s on 16 vCPUs (Intel Xeon)"}, {"method": "r²SCANh", "program": "our DFT code", "values": {"volume": 10.47, "a": 9.563, "b": 5.435, "c": 4.835}, "minus_measured": {"volume": -0.18, "a": -0.071, "b": -0.046, "c": -0.008}, "volume_above_measured_percent": -1.7, "vCPU_hours": 0.64, "longest_run": "Our DFT code, r²SCANh single point with band energies (12 atoms, 48 k-points, bands at 3 k-points): 51 s on 16 vCPUs (Intel Xeon)"}]}, "without_a_value": [{"methods": ["revTPSS in VASP"], "why": "Our set-up doesn't run it."}, {"methods": ["OFR2 in VASP"], "why": "Our set-up doesn't run it."}, {"methods": ["r²SCAN-L in VASP"], "why": "Our set-up doesn't run it."}]}